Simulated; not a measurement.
{"formula": "Ru", "space_group": "P6_3/mmc", "property": "heat capacity and entropy", "units": {"heat capacity": "J/(K·mol of atoms)", "standard entropy": "J/(K·mol of atoms)"}, "notes": ["A measured heat capacity is at constant pressure, and so tends to lie above one at constant volume. It also includes any share of the spins and of the conduction electrons.", "A measured entropy includes any share of the spins and of the conduction electrons, and what expansion adds, which a value at a fixed volume leaves out.", "The starting structure is a measured one from the Crystallography Open Database, with 2 atoms in the primitive cell.", "A method without structure_from relaxed the crystal itself. Its time sums all of its runs on this crystal, with any search of magnetic orders. A method with structure_from starts from that ground state, whose runs its time leaves out, and so does one with relaxed_again_from, which then relaxes the crystal by its own method. Runs on elements and free atoms, which many crystals share, are mostly left out too. Machines differ, so like runs' times can differ severalfold. K-points are counted before symmetry."], "measured": [{"quantity": "heat capacity", "value": 24.1, "conditions": "at 298.15 K, from a thermochemical table", "source": "quoted by the CRC Handbook of Chemistry and Physics, 2000"}, {"quantity": "standard entropy", "value": 28.5, "conditions": "at 298.15 K, from a thermochemical table", "source": "quoted by the CRC Handbook of Chemistry and Physics, 2000"}], "calculated": {"learned potentials": [{"method": "PET-MAD, quasi-harmonic to first order, at constant pressure, on a structure that the potential relaxed and DFT didn't, at 300 K", "program": "the learned potential PET-MAD", "relaxed_again_from": "r²SCAN", "calculation": "quasi-harmonic phonons in a learned potential", "values": {"heat capacity": 23.7}, "minus_measured": {"heat capacity": -0.4}, "vCPU_hours": 0.059, "longest_run": "The learned potential PET-MAD, relaxation, and quasi-harmonic phonons in supercells (2-atom unit cell): 41 s on 4 vCPUs (AMD EPYC)"}, {"method": "PET-OMAD, quasi-harmonic to first order, at constant pressure, on a structure that the potential relaxed and DFT didn't, at 300 K", "program": "the learned potential PET-OMAD", "relaxed_again_from": "r²SCAN", "calculation": "quasi-harmonic phonons in a learned potential", "values": {"heat capacity": 23.2}, "minus_measured": {"heat capacity": -0.9}, "vCPU_hours": 0.042, "longest_run": "The learned potential PET-OMAD, relaxation, and quasi-harmonic phonons in supercells (2-atom unit cell): 29 s on 4 vCPUs (AMD EPYC)"}, {"method": "PET-OMat, quasi-harmonic to first order, at constant pressure, on a structure that the potential relaxed and DFT didn't, at 300 K", "program": "the learned potential PET-OMat", "relaxed_again_from": "r²SCAN", "calculation": "quasi-harmonic phonons in a learned potential", "values": {"heat capacity": 23.5}, "minus_measured": {"heat capacity": -0.6}, "vCPU_hours": 0.042, "longest_run": "The learned potential PET-OMat, relaxation, and quasi-harmonic phonons in supercells (2-atom unit cell): 29 s on 4 vCPUs (AMD EPYC)"}], "GGAs": [{"method": "PBEsol, quasi-harmonic to first order, at constant pressure, with the electrons' part, if any, at 300 K, on the crystal relaxed again in that", "program": "The DFT code; the learned potential PET-OMAD; the learned potential PET-MAD; the learned potential PET-OMat", "relaxed_again_from": "r²SCAN", "calculation": "quasi-harmonic phonons", "notes": ["Learned potentials only chose its wavevectors and screened its stability."], "values": {"heat capacity": 23.8}, "minus_measured": {"heat capacity": -0.3}, "vCPU_hours": 0.33, "longest_run": "PBEsol single point (8 atoms, 264 k-points, 541 eV cutoff): 26 s on 4 vCPUs (Intel Xeon)"}], "meta-GGAs": [{"method": "r²SCAN, quasi-harmonic to first order, at constant pressure, with the electrons' part, if any, at 300 K", "program": "The DFT code; the learned potential PET-OMAD; the learned potential PET-MAD; the learned potential PET-OMat", "structure_from": "r²SCAN", "calculation": "quasi-harmonic phonons", "notes": ["Learned potentials only chose its wavevectors and screened its stability."], "values": {"heat capacity": 23.9}, "minus_measured": {"heat capacity": -0.2}, "vCPU_hours": 0.67, "longest_run": "r²SCAN single point (8 atoms, 288 k-points): 57 s on 4 vCPUs (Intel Xeon)"}]}}